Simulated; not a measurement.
{"formula": "BiOI", "space_group": "P4/nmm", "property": "cell", "units": {"volume": "Å³ per atom", "a": "Å", "c": "Å"}, "notes": ["The measured volume is a single paper's, mostly at room temperature, and other papers' can differ from it by 1 or 2%.", "A calculated cell leaves out zero-point and thermal expansion, unless its method names them.", "The starting structure is a measured one from the Crystallography Open Database, with 6 atoms in the primitive cell.", "A method without structure_from relaxed the crystal itself. Its time sums all of its runs on this crystal, with any search of magnetic orders. A method with structure_from starts from that ground state, whose runs its time leaves out, and so does one with relaxed_again_from, which then relaxes the crystal by its own method. Runs on elements and free atoms, which many crystals share, are mostly left out too. Machines differ, so like runs' times can differ severalfold. K-points are counted before symmetry."], "caution": "Some of these results are doubtful; see the notes after them.", "measured": [{"quantity": "volume", "value": 24.34, "conditions": "at 295 K", "source": "Kandanapitiye et al., Inorganic Chemistry, 2014; COD 4341500"}, {"quantity": "a", "value": 3.994, "conditions": "at 295 K", "source": "Kandanapitiye et al., Inorganic Chemistry, 2014; COD 4341500"}, {"quantity": "c", "value": 9.155, "conditions": "at 295 K", "source": "Kandanapitiye et al., Inorganic Chemistry, 2014; COD 4341500"}], "calculated": {"the local density approximation": [{"method": "LDA", "program": "our DFT code", "values": {"volume": 23.34, "a": 3.945, "c": 9.001}, "minus_measured": {"volume": -1.0, "a": -0.049, "c": -0.154}, "volume_above_measured_percent": -4.1, "vCPU_hours": 0.036, "longest_run": "Our DFT code, LDA relaxation (6 atoms, 256 k-points, 4 steps): 10 s on 4 vCPUs (AMD EPYC)"}], "GGAs": [{"method": "BLYP", "program": "our DFT code", "caution": "Some of these results are doubtful; see the notes after them.", "values": {"volume": 42.74}, "minus_measured": {"volume": 18.4}, "volume_above_measured_percent": 75.6, "vCPU_hours": 0.086, "longest_run": "Our DFT code, BLYP relaxation (6 atoms, 64 k-points, 27 steps): 38 s on 4 vCPUs (AMD EPYC)"}, {"method": "PBE", "program": "VASP 6.6.1", "values": {"volume": 28.29, "a": 4.033, "c": 10.438}, "minus_measured": {"volume": 3.95, "a": 0.039, "c": 1.283}, "volume_above_measured_percent": 16.2}, {"method": "PBE", "program": "our DFT code", "values": {"volume": 28.15, "a": 4.031, "c": 10.391}, "minus_measured": {"volume": 3.81, "a": 0.037, "c": 1.236}, "volume_above_measured_percent": 15.6, "vCPU_hours": 0.064, "longest_run": "Our DFT code, PBE relaxation (6 atoms, 64 k-points, 9 steps): 11 s on 4 vCPUs (AMD EPYC)"}, {"method": "PBEsol", "program": "our DFT code", "values": {"volume": 24.54, "a": 3.976, "c": 9.315}, "minus_measured": {"volume": 0.2, "a": -0.018, "c": 0.16}, "volume_above_measured_percent": 0.8, "vCPU_hours": 0.042, "longest_run": "Our DFT code, PBEsol relaxation (6 atoms, 256 k-points, 4 steps): 11 s on 4 vCPUs (AMD EPYC)"}, {"method": "PBEsol", "program": "VASP 6.6.1", "values": {"volume": 24.56, "a": 3.978, "c": 9.312}, "minus_measured": {"volume": 0.22, "a": -0.016, "c": 0.157}, "volume_above_measured_percent": 0.9}, {"method": "revPBE", "program": "our DFT code", "caution": "Some of these results are doubtful; see the notes after them.", "values": {"volume": 33.92, "a": 4.061, "c": 12.343}, "minus_measured": {"volume": 9.58, "a": 0.067, "c": 3.188}, "volume_above_measured_percent": 39.4, "vCPU_hours": 0.049, "longest_run": "Our DFT code, revPBE relaxation (6 atoms, 64 k-points, 13 steps): 16 s on 4 vCPUs (AMD EPYC)"}, {"method": "RPBE", "program": "our DFT code", "caution": "Some of these results are doubtful; see the notes after them.", "values": {"volume": 31.79, "a": 4.072, "c": 11.505}, "minus_measured": {"volume": 7.45, "a": 0.078, "c": 2.35}, "volume_above_measured_percent": 30.6, "vCPU_hours": 0.06, "longest_run": "Our DFT code, RPBE relaxation (6 atoms, 64 k-points, 10 steps): 13 s on 4 vCPUs (AMD EPYC)"}], "GGAs with dispersion forces": [{"method": "BEEF-vdW", "program": "VASP 6.6.1", "values": {"volume": 27.35, "a": 4.064, "c": 9.933}, "minus_measured": {"volume": 3.01, "a": 0.07, "c": 0.778}, "volume_above_measured_percent": 12.3}, {"method": "optB86b-vdW", "program": "VASP 6.6.1", "values": {"volume": 24.69, "a": 4.01, "c": 9.212}, "minus_measured": {"volume": 0.35, "a": 0.016, "c": 0.057}, "volume_above_measured_percent": 1.4}, {"method": "optB88-vdW", "program": "VASP 6.6.1", "values": {"volume": 25.21, "a": 4.03, "c": 9.314}, "minus_measured": {"volume": 0.87, "a": 0.036, "c": 0.159}, "volume_above_measured_percent": 3.6}, {"method": "PBE+D3", "program": "our DFT code", "values": {"volume": 24.38, "a": 4, "c": 9.142}, "minus_measured": {"volume": 0.04, "a": 0.006, "c": -0.013}, "volume_above_measured_percent": 0.2, "vCPU_hours": 0.04, "longest_run": "Our DFT code, PBE+D3 relaxation (6 atoms, 256 k-points, 4 steps): 12 s on 4 vCPUs (AMD EPYC)"}, {"method": "rev-vdW-DF2", "program": "VASP 6.6.1", "values": {"volume": 24.81, "a": 4.015, "c": 9.234}, "minus_measured": {"volume": 0.47, "a": 0.021, "c": 0.079}, "volume_above_measured_percent": 1.9}, {"method": "revPBE+D3", "program": "our DFT code", "values": {"volume": 23.87, "a": 3.999, "c": 8.955}, "minus_measured": {"volume": -0.47, "a": 0.005, "c": -0.2}, "volume_above_measured_percent": -1.9, "vCPU_hours": 0.044, "longest_run": "Our DFT code, revPBE+D3 relaxation (6 atoms, 294 k-points, 4 steps): 11 s on 4 vCPUs (AMD EPYC)"}, {"method": "rVV10", "program": "VASP 6.6.1", "values": {"volume": 25.57, "a": 4.06, "c": 9.308}, "minus_measured": {"volume": 1.23, "a": 0.066, "c": 0.153}, "volume_above_measured_percent": 5.1}, {"method": "vdW-DF-cx", "program": "VASP 6.6.1", "values": {"volume": 24.23, "a": 3.993, "c": 9.114}, "minus_measured": {"volume": -0.11, "a": -0.001, "c": -0.041}, "volume_above_measured_percent": -0.5}, {"method": "vdW-DF2", "program": "VASP 6.6.1", "values": {"volume": 27.83, "a": 4.137, "c": 9.755}, "minus_measured": {"volume": 3.49, "a": 0.143, "c": 0.6}, "volume_above_measured_percent": 14.3}, {"method": "vdW-DF3-opt2", "program": "VASP 6.6.1", "values": {"volume": 24.57, "a": 4.009, "c": 9.17}, "minus_measured": {"volume": 0.23, "a": 0.015, "c": 0.015}, "volume_above_measured_percent": 0.9}], "meta-GGAs": [{"method": "LAK", "program": "VASP 6.6.1", "values": {"volume": 26.68, "a": 4.067, "c": 9.677}, "minus_measured": {"volume": 2.34, "a": 0.073, "c": 0.522}, "volume_above_measured_percent": 9.6}, {"method": "MS2", "program": "VASP 6.6.1", "values": {"volume": 25.6, "a": 3.989, "c": 9.654}, "minus_measured": {"volume": 1.26, "a": -0.005, "c": 0.499}, "volume_above_measured_percent": 5.2}, {"method": "r²SCAN", "program": "our DFT code", "values": {"volume": 25.71, "a": 4.005, "c": 9.616}, "minus_measured": {"volume": 1.37, "a": 0.011, "c": 0.461}, "volume_above_measured_percent": 5.6, "vCPU_hours": 0.082, "longest_run": "Our DFT code, r²SCAN relaxation (6 atoms, 64 k-points, 6 steps): 33 s on 4 vCPUs (Intel Xeon)"}, {"method": "r²SCAN", "program": "VASP 6.6.1", "values": {"volume": 25.72, "a": 4.007, "c": 9.611}, "minus_measured": {"volume": 1.38, "a": 0.013, "c": 0.456}, "volume_above_measured_percent": 5.7}, {"method": "r²SCAN+D3", "program": "our DFT code", "values": {"volume": 24.63, "a": 3.99, "c": 9.282}, "minus_measured": {"volume": 0.29, "a": -0.004, "c": 0.127}, "volume_above_measured_percent": 1.2, "vCPU_hours": 0.053, "longest_run": "Our DFT code, r²SCAN+D3 relaxation (6 atoms, 64 k-points, 7 steps): 11 s on 4 vCPUs (AMD EPYC)"}, {"method": "r²SCAN+D4", "program": "our DFT code", "values": {"volume": 24.87, "a": 3.994, "c": 9.357}, "minus_measured": {"volume": 0.53, "a": 0.0, "c": 0.202}, "volume_above_measured_percent": 2.2, "vCPU_hours": 0.049, "longest_run": "Our DFT code, r²SCAN+D4 relaxation (6 atoms, 256 k-points, 4 steps): 12 s on 4 vCPUs (AMD EPYC)"}, {"method": "r²SCAN+rVV10", "program": "our DFT code", "values": {"volume": 24.53, "a": 3.991, "c": 9.24}, "minus_measured": {"volume": 0.19, "a": -0.003, "c": 0.085}, "volume_above_measured_percent": 0.8, "vCPU_hours": 0.13, "longest_run": "Our DFT code, r²SCAN+rVV10 relaxation (6 atoms, 64 k-points, 6 steps): 47 s on 4 vCPUs (Intel Xeon)"}, {"method": "SCAN", "program": "VASP 6.6.1", "values": {"volume": 25.46, "a": 4.003, "c": 9.535}, "minus_measured": {"volume": 1.12, "a": 0.009, "c": 0.38}, "volume_above_measured_percent": 4.6}], "hybrid functionals": [{"method": "B3LYP", "program": "our DFT code", "caution": "Some of these results are doubtful; see the notes after them.", "values": {"volume": 38.96}, "minus_measured": {"volume": 14.62}, "volume_above_measured_percent": 60.1, "vCPU_hours": 0.57, "longest_run": "Our DFT code, B3LYP relaxation (6 atoms, 36 k-points, 18 steps): 76 s on 16 vCPUs (AMD EPYC)"}, {"method": "HSE06", "program": "our DFT code", "values": {"volume": 26.59, "a": 3.985, "c": 10.047}, "minus_measured": {"volume": 2.25, "a": -0.009, "c": 0.892}, "volume_above_measured_percent": 9.3, "vCPU_hours": 0.62, "longest_run": "Our DFT code, HSE06 relaxation (6 atoms, 36 k-points, 8 steps): 82 s on 16 vCPUs (AMD EPYC)"}, {"method": "HSE06", "program": "VASP 6.6.1", "values": {"volume": 29.31, "a": 3.982, "c": 11.089}, "minus_measured": {"volume": 4.97, "a": -0.012, "c": 1.934}, "volume_above_measured_percent": 20.4}, {"method": "HSE06+D3", "program": "our DFT code", "values": {"volume": 23.21, "a": 3.945, "c": 8.944}, "minus_measured": {"volume": -1.13, "a": -0.049, "c": -0.211}, "volume_above_measured_percent": -4.7, "vCPU_hours": 0.24, "longest_run": "Our DFT code, HSE06+D3 relaxation (6 atoms, 36 k-points, 7 steps): 28 s on 16 vCPUs (Intel Xeon)"}, {"method": "HSEsol", "program": "our DFT code", "values": {"volume": 24.4, "a": 3.951, "c": 9.382}, "minus_measured": {"volume": 0.06, "a": -0.043, "c": 0.227}, "volume_above_measured_percent": 0.3, "vCPU_hours": 0.46, "longest_run": "Our DFT code, HSEsol relaxation (6 atoms, 36 k-points, 7 steps): 77 s on 16 vCPUs (Intel Xeon)"}, {"method": "PBE0", "program": "our DFT code", "values": {"volume": 26.66, "a": 3.985, "c": 10.071}, "minus_measured": {"volume": 2.32, "a": -0.009, "c": 0.916}, "volume_above_measured_percent": 9.5, "vCPU_hours": 0.21, "longest_run": "Our DFT code, PBE0 relaxation (6 atoms, 36 k-points, 7 steps): 20 s on 16 vCPUs (AMD EPYC)"}, {"method": "r²SCAN0", "program": "our DFT code", "values": {"volume": 25.26, "a": 3.976, "c": 9.589}, "minus_measured": {"volume": 0.92, "a": -0.018, "c": 0.434}, "volume_above_measured_percent": 3.8, "vCPU_hours": 0.19, "longest_run": "Our DFT code, r²SCAN0 relaxation (6 atoms, 36 k-points, 6 steps): 20 s on 16 vCPUs (AMD EPYC)"}, {"method": "r²SCANh", "program": "our DFT code", "values": {"volume": 25.52, "a": 3.993, "c": 9.604}, "minus_measured": {"volume": 1.18, "a": -0.001, "c": 0.449}, "volume_above_measured_percent": 4.9, "vCPU_hours": 0.18, "longest_run": "Our DFT code, r²SCANh relaxation (6 atoms, 36 k-points, 5 steps): 18 s on 16 vCPUs (AMD EPYC)"}]}, "without_a_value": [{"methods": ["AM05 in VASP", "revTPSS in VASP"], "why": "It gave no result. The electrons did not reach self-consistency."}, {"methods": ["r²SCAN in ABINIT"]}, {"methods": ["r²SCAN-L in VASP"], "why": "Our set-up doesn't run it."}, {"methods": ["OFR2 in VASP"], "why": "Our set-up doesn't run it."}], "notes_on_the_results": {"notes_on_several_methods": [{"methods": ["BLYP", "revPBE", "RPBE", "B3LYP", "HSE06 in VASP 6.6.1"], "note": "Its relaxation moved far from the starting structure, so its bonding may differ from the real crystal's."}, {"methods": ["BLYP", "revPBE", "RPBE", "B3LYP", "HSE06 in VASP 6.6.1"], "note": "Its layers, chains or molecules are all but unbound in this functional, so its volume probably depends on where the relaxation stopped."}]}}